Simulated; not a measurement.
{"formula": "RbPb2Br5", "space_group": "I4/mcm", "property": "cell", "units": {"volume": "Å³ per atom", "a": "Å", "c": "Å"}, "notes": ["The measured volume is a single paper's, mostly at room temperature, and other papers' can differ from it by 1 or 2%.", "A calculated cell leaves out zero-point and thermal expansion, unless its method names them.", "The starting structure is a measured one from the Crystallography Open Database, with 16 atoms in the primitive cell.", "A method without structure_from relaxed the crystal itself. Its time sums all of its runs on this crystal, with any search of magnetic orders. A method with structure_from starts from that ground state, whose runs its time leaves out, and so does one with relaxed_again_from, which then relaxes the crystal by its own method. Runs on elements and free atoms, which many crystals share, are mostly left out too. Machines differ, so like runs' times can differ severalfold. K-points are counted before symmetry."], "measured": [{"quantity": "volume", "value": 32.05, "conditions": "at an unlisted temperature", "source": "Journal of the Chemical Society, page 119, 1937; COD 1010211", "remark": "Cells that old were often given in kX units, and so may be 0.2% too short."}, {"quantity": "a", "value": 8.41, "conditions": "at an unlisted temperature", "source": "Journal of the Chemical Society, page 119, 1937; COD 1010211"}, {"quantity": "c", "value": 14.5, "conditions": "at an unlisted temperature", "source": "Journal of the Chemical Society, page 119, 1937; COD 1010211"}], "calculated": {"the local density approximation": [{"method": "LDA", "program": "our DFT code", "values": {"volume": 29.42, "a": 8.212, "c": 13.958}, "minus_measured": {"volume": -2.63, "a": -0.198, "c": -0.542}, "volume_above_measured_percent": -8.2, "vCPU_hours": 0.11, "longest_run": "Our DFT code, LDA single point with band energies (16 atoms, 3×3×3 k-mesh, bands at 37 k-points): 21 s on 4 vCPUs (Intel Xeon)"}], "GGAs": [{"method": "AM05", "program": "VASP 6.6.1", "values": {"volume": 33.88, "a": 8.421, "c": 15.291}, "minus_measured": {"volume": 1.83, "a": 0.011, "c": 0.791}, "volume_above_measured_percent": 5.7}, {"method": "BLYP", "program": "our DFT code", "values": {"volume": 39.32, "a": 8.867, "c": 16.006}, "minus_measured": {"volume": 7.27, "a": 0.457, "c": 1.506}, "volume_above_measured_percent": 22.7, "vCPU_hours": 0.15, "longest_run": "Our DFT code, BLYP relaxation (16 atoms, 16 k-points, 7 steps): 26 s on 4 vCPUs (Intel Xeon)"}, {"method": "PBE", "program": "VASP 6.6.1", "values": {"volume": 35.18, "a": 8.565, "c": 15.344}, "minus_measured": {"volume": 3.13, "a": 0.155, "c": 0.844}, "volume_above_measured_percent": 9.8}, {"method": "PBE", "program": "our DFT code", "values": {"volume": 35.21, "a": 8.566, "c": 15.354}, "minus_measured": {"volume": 3.16, "a": 0.156, "c": 0.854}, "volume_above_measured_percent": 9.9, "vCPU_hours": 0.15, "longest_run": "Our DFT code, PBE single point with band energies (16 atoms, 16 k-points, bands at 38 k-points): 25 s on 4 vCPUs (Intel Xeon)"}, {"method": "PBEsol", "program": "our DFT code", "values": {"volume": 31.74, "a": 8.338, "c": 14.611}, "minus_measured": {"volume": -0.31, "a": -0.072, "c": 0.111}, "volume_above_measured_percent": -1.0, "vCPU_hours": 0.12, "longest_run": "Our DFT code, PBEsol single point with band energies (16 atoms, 16 k-points, bands at 38 k-points): 24 s on 4 vCPUs (Intel Xeon)"}, {"method": "PBEsol", "program": "VASP 6.6.1", "values": {"volume": 31.83, "a": 8.342, "c": 14.637}, "minus_measured": {"volume": -0.22, "a": -0.068, "c": 0.137}, "volume_above_measured_percent": -0.7}, {"method": "revPBE", "program": "our DFT code", "values": {"volume": 39.16, "a": 8.783, "c": 16.246}, "minus_measured": {"volume": 7.11, "a": 0.373, "c": 1.746}, "volume_above_measured_percent": 22.2, "vCPU_hours": 0.15, "longest_run": "Our DFT code, revPBE single point with band energies (16 atoms, 16 k-points, bands at 38 k-points): 27 s on 4 vCPUs (Intel Xeon)"}, {"method": "RPBE", "program": "our DFT code", "values": {"volume": 40.28, "a": 8.884, "c": 16.332}, "minus_measured": {"volume": 8.23, "a": 0.474, "c": 1.832}, "volume_above_measured_percent": 25.7, "vCPU_hours": 0.17, "longest_run": "Our DFT code, RPBE relaxation (16 atoms, 16 k-points, 5 steps): 27 s on 4 vCPUs (Intel Xeon)"}], "GGAs with dispersion forces": [{"method": "BEEF-vdW", "program": "VASP 6.6.1", "values": {"volume": 35.97, "a": 8.68, "c": 15.276}, "minus_measured": {"volume": 3.92, "a": 0.27, "c": 0.776}, "volume_above_measured_percent": 12.2}, {"method": "optB86b-vdW", "program": "VASP 6.6.1", "values": {"volume": 31.85, "a": 8.423, "c": 14.364}, "minus_measured": {"volume": -0.2, "a": 0.013, "c": -0.136}, "volume_above_measured_percent": -0.6}, {"method": "optB88-vdW", "program": "VASP 6.6.1", "values": {"volume": 32.32, "a": 8.48, "c": 14.383}, "minus_measured": {"volume": 0.27, "a": 0.07, "c": -0.117}, "volume_above_measured_percent": 0.8}, {"method": "PBE+D3", "program": "our DFT code", "values": {"volume": 32.15, "a": 8.429, "c": 14.483}, "minus_measured": {"volume": 0.1, "a": 0.019, "c": -0.017}, "volume_above_measured_percent": 0.3, "vCPU_hours": 0.12, "longest_run": "Our DFT code, PBE+D3 single point with band energies (16 atoms, 16 k-points, bands at 38 k-points): 24 s on 4 vCPUs (Intel Xeon)"}, {"method": "rev-vdW-DF2", "program": "VASP 6.6.1", "values": {"volume": 32.04, "a": 8.441, "c": 14.389}, "minus_measured": {"volume": -0.01, "a": 0.031, "c": -0.111}, "volume_above_measured_percent": 0.0}, {"method": "revPBE+D3", "program": "our DFT code", "values": {"volume": 32.24, "a": 8.447, "c": 14.461}, "minus_measured": {"volume": 0.19, "a": 0.037, "c": -0.039}, "volume_above_measured_percent": 0.6, "vCPU_hours": 0.12, "longest_run": "Our DFT code, revPBE+D3 single point with band energies (16 atoms, 16 k-points, bands at 31 k-points): 22 s on 4 vCPUs (Intel Xeon)"}, {"method": "rVV10", "program": "VASP 6.6.1", "values": {"volume": 32.55, "a": 8.527, "c": 14.324}, "minus_measured": {"volume": 0.5, "a": 0.117, "c": -0.176}, "volume_above_measured_percent": 1.5}, {"method": "vdW-DF-cx", "program": "VASP 6.6.1", "values": {"volume": 31.5, "a": 8.369, "c": 14.39}, "minus_measured": {"volume": -0.55, "a": -0.041, "c": -0.11}, "volume_above_measured_percent": -1.7}, {"method": "vdW-DF2", "program": "VASP 6.6.1", "values": {"volume": 35.69, "a": 8.783, "c": 14.806}, "minus_measured": {"volume": 3.64, "a": 0.373, "c": 0.306}, "volume_above_measured_percent": 11.4}, {"method": "vdW-DF3-opt2", "program": "VASP 6.6.1", "values": {"volume": 31.57, "a": 8.42, "c": 14.253}, "minus_measured": {"volume": -0.48, "a": 0.01, "c": -0.247}, "volume_above_measured_percent": -1.5}], "meta-GGAs": [{"method": "LAK", "program": "VASP 6.6.1", "values": {"volume": 34.13, "a": 8.655, "c": 14.578}, "minus_measured": {"volume": 2.08, "a": 0.245, "c": 0.078}, "volume_above_measured_percent": 6.5}, {"method": "MS2", "program": "VASP 6.6.1", "values": {"volume": 32.82, "a": 8.398, "c": 14.891}, "minus_measured": {"volume": 0.77, "a": -0.012, "c": 0.391}, "volume_above_measured_percent": 2.4}, {"method": "revTPSS", "program": "VASP 6.6.1", "values": {"volume": 33.6, "a": 8.43, "c": 15.129}, "minus_measured": {"volume": 1.55, "a": 0.02, "c": 0.629}, "volume_above_measured_percent": 4.8}, {"method": "r²SCAN", "program": "our DFT code", "values": {"volume": 33.36, "a": 8.48, "c": 14.847}, "minus_measured": {"volume": 1.31, "a": 0.07, "c": 0.347}, "volume_above_measured_percent": 4.1, "vCPU_hours": 0.2, "longest_run": "Our DFT code, r²SCAN relaxation (16 atoms, 16 k-points, 5 steps): 23 s on 4 vCPUs (Intel Xeon)"}, {"method": "r²SCAN", "program": "VASP 6.6.1", "values": {"volume": 33.36, "a": 8.48, "c": 14.843}, "minus_measured": {"volume": 1.31, "a": 0.07, "c": 0.343}, "volume_above_measured_percent": 4.1}, {"method": "r²SCAN", "program": "ABINIT 10.8.3", "values": {"volume": 33.44, "a": 8.485, "c": 14.864}, "minus_measured": {"volume": 1.39, "a": 0.075, "c": 0.364}, "volume_above_measured_percent": 4.4}, {"method": "r²SCAN+D3", "program": "our DFT code", "values": {"volume": 32.1, "a": 8.416, "c": 14.5}, "minus_measured": {"volume": 0.05, "a": 0.006, "c": 0.0}, "volume_above_measured_percent": 0.1, "vCPU_hours": 0.14, "longest_run": "Our DFT code, r²SCAN+D3 relaxation (16 atoms, 16 k-points, 6 steps): 22 s on 4 vCPUs (Intel Xeon)"}, {"method": "r²SCAN+D4", "program": "our DFT code", "values": {"volume": 32.77, "a": 8.442, "c": 14.715}, "minus_measured": {"volume": 0.72, "a": 0.032, "c": 0.215}, "volume_above_measured_percent": 2.3, "vCPU_hours": 0.17, "longest_run": "Our DFT code, r²SCAN+D4 single point (16 atoms, 16 k-points, spin-polarised): 20 s on 4 vCPUs (Intel Xeon)"}, {"method": "r²SCAN+rVV10", "program": "our DFT code", "values": {"volume": 31.73, "a": 8.394, "c": 14.41}, "minus_measured": {"volume": -0.32, "a": -0.016, "c": -0.09}, "volume_above_measured_percent": -1.0, "vCPU_hours": 0.18, "longest_run": "Our DFT code, r²SCAN+rVV10 relaxation (16 atoms, 16 k-points, 6 steps): 21 s on 4 vCPUs (AMD EPYC)"}], "hybrid functionals": [{"method": "B3LYP", "program": "our DFT code", "values": {"volume": 37.65, "a": 8.764, "c": 15.687}, "minus_measured": {"volume": 5.6, "a": 0.354, "c": 1.187}, "volume_above_measured_percent": 17.5, "vCPU_hours": 0.49, "longest_run": "Our DFT code, B3LYP relaxation (16 atoms, 2×2×2 k-mesh, 6 steps): 32 s on 16 vCPUs (AMD EPYC)"}, {"method": "HSE06", "program": "our DFT code", "values": {"volume": 34.53, "a": 8.51, "c": 15.258}, "minus_measured": {"volume": 2.48, "a": 0.1, "c": 0.758}, "volume_above_measured_percent": 7.8, "vCPU_hours": 0.63, "longest_run": "Our DFT code, HSE06 single point with band energies (16 atoms, 16 k-points, bands at 1 k-point): 43 s on 16 vCPUs (Intel Xeon)"}, {"method": "HSE06", "program": "VASP 6.6.1", "values": {"volume": 34.52, "a": 8.509, "c": 15.255}, "minus_measured": {"volume": 2.47, "a": 0.099, "c": 0.755}, "volume_above_measured_percent": 7.7}, {"method": "HSE06+D3", "program": "our DFT code", "values": {"volume": 30.88, "a": 8.327, "c": 14.252}, "minus_measured": {"volume": -1.17, "a": -0.083, "c": -0.248}, "volume_above_measured_percent": -3.6, "vCPU_hours": 0.63, "longest_run": "Our DFT code, HSE06+D3 relaxation (16 atoms, 2×2×2 k-mesh, 5 steps): 77 s on 16 vCPUs (Intel Xeon)"}, {"method": "HSEsol", "program": "our DFT code", "values": {"volume": 31.99, "a": 8.338, "c": 14.723}, "minus_measured": {"volume": -0.06, "a": -0.072, "c": 0.223}, "volume_above_measured_percent": -0.2, "vCPU_hours": 1.1, "longest_run": "Our DFT code, HSEsol relaxation (16 atoms, 2×2×2 k-mesh, 6 steps): 2.6 min on 16 vCPUs (Intel Xeon)"}, {"method": "PBE0", "program": "our DFT code", "values": {"volume": 34.43, "a": 8.503, "c": 15.238}, "minus_measured": {"volume": 2.38, "a": 0.093, "c": 0.738}, "volume_above_measured_percent": 7.4, "vCPU_hours": 0.56, "longest_run": "Our DFT code, PBE0 relaxation (16 atoms, 2×2×2 k-mesh, 6 steps): 34 s on 16 vCPUs (AMD EPYC)"}, {"method": "r²SCAN0", "program": "our DFT code", "values": {"volume": 33.21, "a": 8.46, "c": 14.846}, "minus_measured": {"volume": 1.16, "a": 0.05, "c": 0.346}, "volume_above_measured_percent": 3.6, "vCPU_hours": 0.46, "longest_run": "Our DFT code, r²SCAN0 relaxation (16 atoms, 2×2×2 k-mesh, 4 steps): 25 s on 16 vCPUs (AMD EPYC)"}, {"method": "r²SCANh", "program": "our DFT code", "values": {"volume": 33.26, "a": 8.47, "c": 14.836}, "minus_measured": {"volume": 1.21, "a": 0.06, "c": 0.336}, "volume_above_measured_percent": 3.8, "vCPU_hours": 0.39, "longest_run": "Our DFT code, r²SCANh relaxation (16 atoms, 2×2×2 k-mesh, 3 steps): 24 s on 16 vCPUs (Intel Xeon)"}]}, "without_a_value": [{"methods": ["SCAN in VASP"], "why": "Our set-up doesn't run it."}, {"methods": ["r²SCAN-L in VASP"], "why": "Our set-up doesn't run it."}, {"methods": ["OFR2 in VASP"], "why": "Our set-up doesn't run it."}]}